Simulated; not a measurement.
{"formula": "LuRh2", "space_group": "Fd-3m", "property": "cell", "units": {"volume": "Å³ per atom", "a": "Å"}, "notes": ["The measured volume is a single paper's, mostly at room temperature, and other papers' can differ from it by 1 or 2%.", "A calculated cell leaves out zero-point and thermal expansion, unless its method names them.", "The starting structure is a measured one from the Crystallography Open Database, with 6 atoms in the primitive cell.", "Each ground state has the lowest of a few collinear magnetic orders, which needn't be the real crystal's.", "A method without structure_from relaxed the crystal itself. Its time sums all of its runs on this crystal, with any search of magnetic orders. A method with structure_from starts from that ground state, whose runs its time leaves out, and so does one with relaxed_again_from, which then relaxes the crystal by its own method. Runs on elements and free atoms, which many crystals share, are mostly left out too. Machines differ, so like runs' times can differ severalfold. K-points are counted before symmetry."], "measured": [{"quantity": "volume", "value": 16.99, "conditions": "at an unlisted temperature", "source": "Transactions of the Metallurgical Society of AIME 236, 1509, 1966; COD 1537888"}, {"quantity": "a", "value": 7.416, "conditions": "at an unlisted temperature", "source": "Transactions of the Metallurgical Society of AIME 236, 1509, 1966; COD 1537888"}], "calculated": {"learned potentials": [{"method": "MACE-MPA-0 (a learned potential that was trained on PBE), at its own relaxed structure and not DFT's", "program": "UPET 0.3.1; MACE 0.3.16; ASE 3.30", "calculation": "a look by learned potentials", "values": {"volume": 17.62}, "minus_measured": {"volume": 0.63}, "vCPU_hours": 0.35, "longest_run": "The learned potentials MACE-MPA-0, PET-MAD, PET-OMat and PET-OMATPES, relaxation in each (36 atoms): 36 s on 4 vCPUs (AMD EPYC)", "time_is_shared_with": ["PET-MAD", "PET-OMATPES", "PET-OMat"]}, {"method": "PET-MAD (a learned potential that was trained on r²SCAN), at its own relaxed structure and not DFT's", "program": "UPET 0.3.1; MACE 0.3.16; ASE 3.30", "calculation": "a look by learned potentials", "values": {"volume": 17.04}, "minus_measured": {"volume": 0.05}, "vCPU_hours": 0.35, "longest_run": "The learned potentials MACE-MPA-0, PET-MAD, PET-OMat and PET-OMATPES, relaxation in each (36 atoms): 36 s on 4 vCPUs (AMD EPYC)", "time_is_shared_with": ["PET-OMATPES", "PET-OMat", "MACE-MPA-0"]}, {"method": "PET-OMat (a learned potential that was trained on PBE), at its own relaxed structure and not DFT's", "program": "UPET 0.3.1; MACE 0.3.16; ASE 3.30", "calculation": "a look by learned potentials", "values": {"volume": 17.31}, "minus_measured": {"volume": 0.32}, "vCPU_hours": 0.35, "longest_run": "The learned potentials MACE-MPA-0, PET-MAD, PET-OMat and PET-OMATPES, relaxation in each (36 atoms): 36 s on 4 vCPUs (AMD EPYC)", "time_is_shared_with": ["PET-MAD", "PET-OMATPES", "MACE-MPA-0"]}, {"method": "PET-OMATPES (a learned potential that was trained on r²SCAN), at its own relaxed structure and not DFT's", "program": "UPET 0.3.1; MACE 0.3.16; ASE 3.30", "calculation": "a look by learned potentials", "values": {"volume": 16.98}, "minus_measured": {"volume": -0.01}, "vCPU_hours": 0.35, "longest_run": "The learned potentials MACE-MPA-0, PET-MAD, PET-OMat and PET-OMATPES, relaxation in each (36 atoms): 36 s on 4 vCPUs (AMD EPYC)", "time_is_shared_with": ["PET-MAD", "PET-OMat", "MACE-MPA-0"]}], "the local density approximation": [{"method": "LDA", "program": "our DFT code", "values": {"volume": 16.23, "a": 7.304}, "minus_measured": {"volume": -0.76, "a": -0.112}, "volume_above_measured_percent": -4.5, "magnetic_order": "none", "vCPU_hours": 0.041, "longest_run": "Our DFT code, LDA single point with band energies (6 atoms, 8×8×8 k-mesh, bands at 96 k-points): 11 s on 4 vCPUs (Intel Xeon)"}], "GGAs": [{"method": "AM05", "program": "VASP 6.6.1", "values": {"volume": 16.66, "a": 7.367}, "minus_measured": {"volume": -0.33, "a": -0.049}, "volume_above_measured_percent": -2.0, "magnetic_order": "none"}, {"method": "BLYP", "program": "our DFT code", "values": {"volume": 18.17, "a": 7.583}, "minus_measured": {"volume": 1.18, "a": 0.167}, "volume_above_measured_percent": 6.9, "magnetic_order": "none", "vCPU_hours": 0.049, "longest_run": "Our DFT code, BLYP single point with band energies (6 atoms, 432 k-points, bands at 72 k-points): 10 s on 4 vCPUs (Intel Xeon)"}, {"method": "PBE", "program": "VASP 6.6.1", "values": {"volume": 17.42, "a": 7.478}, "minus_measured": {"volume": 0.43, "a": 0.062}, "volume_above_measured_percent": 2.5, "magnetic_order": "none"}, {"method": "PBE", "program": "our DFT code", "values": {"volume": 17.4, "a": 7.474}, "minus_measured": {"volume": 0.41, "a": 0.058}, "volume_above_measured_percent": 2.4, "magnetic_order": "none", "vCPU_hours": 0.046, "longest_run": "Our DFT code, PBE single point with band energies (6 atoms, 432 k-points, bands at 83 k-points): 11 s on 4 vCPUs (Intel Xeon)"}, {"method": "PBEsol", "program": "our DFT code", "values": {"volume": 16.68, "a": 7.37}, "minus_measured": {"volume": -0.31, "a": -0.046}, "volume_above_measured_percent": -1.9, "magnetic_order": "none", "vCPU_hours": 0.05, "longest_run": "Our DFT code, PBEsol relaxation (6 atoms, 7×7×7 k-mesh, 5 steps): 11 s on 4 vCPUs (Intel Xeon)"}, {"method": "PBEsol", "program": "VASP 6.6.1", "values": {"volume": 16.7, "a": 7.374}, "minus_measured": {"volume": -0.29, "a": -0.042}, "volume_above_measured_percent": -1.7, "magnetic_order": "none"}, {"method": "revPBE", "program": "our DFT code", "values": {"volume": 17.69, "a": 7.516}, "minus_measured": {"volume": 0.7, "a": 0.1}, "volume_above_measured_percent": 4.1, "magnetic_order": "none", "vCPU_hours": 0.043, "longest_run": "Our DFT code, revPBE single point with band energies (6 atoms, 432 k-points, bands at 83 k-points): 12 s on 4 vCPUs (Intel Xeon)"}, {"method": "RPBE", "program": "our DFT code", "values": {"volume": 17.81, "a": 7.533}, "minus_measured": {"volume": 0.82, "a": 0.117}, "volume_above_measured_percent": 4.8, "magnetic_order": "none", "vCPU_hours": 0.044, "longest_run": "Our DFT code, RPBE single point with band energies (6 atoms, 432 k-points, bands at 83 k-points): 12 s on 4 vCPUs (Intel Xeon)"}], "GGAs with dispersion forces": [{"method": "BEEF-vdW", "program": "VASP 6.6.1", "values": {"volume": 17.67, "a": 7.513}, "minus_measured": {"volume": 0.68, "a": 0.097}, "volume_above_measured_percent": 4.0, "magnetic_order": "none"}, {"method": "optB86b-vdW", "program": "VASP 6.6.1", "values": {"volume": 16.96, "a": 7.411}, "minus_measured": {"volume": -0.03, "a": -0.005}, "volume_above_measured_percent": -0.2, "magnetic_order": "none"}, {"method": "optB88-vdW", "program": "VASP 6.6.1", "values": {"volume": 17.27, "a": 7.456}, "minus_measured": {"volume": 0.28, "a": 0.04}, "volume_above_measured_percent": 1.6, "magnetic_order": "none"}, {"method": "PBE+D3", "program": "our DFT code", "values": {"volume": 16.86, "a": 7.396}, "minus_measured": {"volume": -0.13, "a": -0.02}, "volume_above_measured_percent": -0.8, "magnetic_order": "none", "vCPU_hours": 0.042, "longest_run": "Our DFT code, PBE+D3 single point (6 atoms, 5×5×5 k-mesh, spin-polarised): 9 s on 4 vCPUs (Intel Xeon)"}, {"method": "rev-vdW-DF2", "program": "VASP 6.6.1", "values": {"volume": 17.03, "a": 7.421}, "minus_measured": {"volume": 0.04, "a": 0.005}, "volume_above_measured_percent": 0.2, "magnetic_order": "none"}, {"method": "revPBE+D3", "program": "our DFT code", "values": {"volume": 16.67, "a": 7.368}, "minus_measured": {"volume": -0.32, "a": -0.048}, "volume_above_measured_percent": -1.9, "magnetic_order": "none", "vCPU_hours": 0.038, "longest_run": "Our DFT code, revPBE+D3 single point (6 atoms, 7×7×7 k-mesh, light settings): 7 s on 4 vCPUs (Intel Xeon)"}, {"method": "rVV10", "program": "VASP 6.6.1", "values": {"volume": 17.76, "a": 7.526}, "minus_measured": {"volume": 0.77, "a": 0.11}, "volume_above_measured_percent": 4.5, "magnetic_order": "none"}, {"method": "vdW-DF-cx", "program": "VASP 6.6.1", "values": {"volume": 16.75, "a": 7.38}, "minus_measured": {"volume": -0.24, "a": -0.036}, "volume_above_measured_percent": -1.5, "magnetic_order": "none"}, {"method": "vdW-DF2", "program": "VASP 6.6.1", "values": {"volume": 18.73, "a": 7.66}, "minus_measured": {"volume": 1.74, "a": 0.244}, "volume_above_measured_percent": 10.2, "magnetic_order": "none"}, {"method": "vdW-DF3-opt2", "program": "VASP 6.6.1", "values": {"volume": 16.97, "a": 7.413}, "minus_measured": {"volume": -0.02, "a": -0.003}, "volume_above_measured_percent": -0.1, "magnetic_order": "none"}], "meta-GGAs": [{"method": "LAK", "program": "VASP 6.6.1", "values": {"volume": 17.79, "a": 7.53}, "minus_measured": {"volume": 0.8, "a": 0.114}, "volume_above_measured_percent": 4.7, "magnetic_order": "none"}, {"method": "MS2", "program": "VASP 6.6.1", "values": {"volume": 16.81, "a": 7.389}, "minus_measured": {"volume": -0.18, "a": -0.027}, "volume_above_measured_percent": -1.1, "magnetic_order": "none"}, {"method": "OFR2", "program": "VASP 6.6.1", "values": {"volume": 16.76, "a": 7.382}, "minus_measured": {"volume": -0.23, "a": -0.034}, "volume_above_measured_percent": -1.4, "magnetic_order": "none"}, {"method": "r²SCAN", "program": "our DFT code", "values": {"volume": 16.99, "a": 7.415}, "minus_measured": {"volume": 0.0, "a": -0.001}, "volume_above_measured_percent": 0.0, "magnetic_order": "none", "vCPU_hours": 0.051, "longest_run": "Our DFT code, r²SCAN single point with band energies (6 atoms, 432 k-points, bands at 83 k-points): 14 s on 4 vCPUs (Intel Xeon)"}, {"method": "r²SCAN", "program": "VASP 6.6.1", "values": {"volume": 17.03, "a": 7.421}, "minus_measured": {"volume": 0.04, "a": 0.005}, "volume_above_measured_percent": 0.2, "magnetic_order": "none"}, {"method": "r²SCAN", "program": "ABINIT 10.8.3", "values": {"volume": 17.09, "a": 7.429}, "minus_measured": {"volume": 0.1, "a": 0.013}, "volume_above_measured_percent": 0.5, "magnetic_order": "none"}, {"method": "r²SCAN+D3", "program": "our DFT code", "values": {"volume": 16.75, "a": 7.38}, "minus_measured": {"volume": -0.24, "a": -0.036}, "volume_above_measured_percent": -1.4, "magnetic_order": "none", "vCPU_hours": 0.072, "longest_run": "Our DFT code, r²SCAN+D3 single point with band energies (6 atoms, 432 k-points, bands at 96 k-points): 14 s on 4 vCPUs (Intel Xeon)"}, {"method": "r²SCAN+D4", "program": "our DFT code", "values": {"volume": 16.84, "a": 7.393}, "minus_measured": {"volume": -0.15, "a": -0.023}, "volume_above_measured_percent": -0.9, "magnetic_order": "none", "vCPU_hours": 0.039, "longest_run": "Our DFT code, r²SCAN+D4 relaxation (6 atoms, 7×7×7 k-mesh, 5 steps): 6 s on 4 vCPUs (AMD EPYC)"}, {"method": "r²SCAN+rVV10", "program": "our DFT code", "values": {"volume": 16.79, "a": 7.387}, "minus_measured": {"volume": -0.2, "a": -0.029}, "volume_above_measured_percent": -1.2, "magnetic_order": "none", "vCPU_hours": 0.047, "longest_run": "Our DFT code, r²SCAN+rVV10 single point (6 atoms, 1,024 k-points): 12 s on 4 vCPUs (Intel Xeon)"}, {"method": "SCAN", "program": "VASP 6.6.1", "values": {"volume": 16.7, "a": 7.374}, "minus_measured": {"volume": -0.29, "a": -0.042}, "volume_above_measured_percent": -1.7, "magnetic_order": "none"}], "hybrid functionals": [{"method": "B3LYP", "program": "our DFT code", "values": {"volume": 17.62, "a": 7.506}, "minus_measured": {"volume": 0.63, "a": 0.09}, "volume_above_measured_percent": 3.7, "magnetic_order": "none", "vCPU_hours": 1.1, "longest_run": "Our DFT code, B3LYP single point (6 atoms, 5×5×5 k-mesh, spin-polarised): 80 s on 16 vCPUs (Intel Xeon)"}, {"method": "HSE06", "program": "our DFT code", "values": {"volume": 16.94, "a": 7.408}, "minus_measured": {"volume": -0.05, "a": -0.008}, "volume_above_measured_percent": -0.3, "magnetic_order": "none", "vCPU_hours": 0.59, "longest_run": "Our DFT code, HSE06 relaxation (6 atoms, 5×5×5 k-mesh, 4 steps): 33 s on 16 vCPUs (AMD EPYC)"}, {"method": "HSE06+D3", "program": "our DFT code", "values": {"volume": 16.24, "a": 7.305}, "minus_measured": {"volume": -0.75, "a": -0.111}, "volume_above_measured_percent": -4.4, "magnetic_order": "none", "vCPU_hours": 0.65, "longest_run": "Our DFT code, HSE06+D3 single point (6 atoms, 5×5×5 k-mesh, spin-polarised): 48 s on 16 vCPUs (AMD EPYC)"}, {"method": "HSEsol", "program": "our DFT code", "values": {"volume": 16.49, "a": 7.342}, "minus_measured": {"volume": -0.5, "a": -0.074}, "volume_above_measured_percent": -3.0, "magnetic_order": "none", "vCPU_hours": 1.0, "longest_run": "Our DFT code, HSEsol relaxation (6 atoms, 5×5×5 k-mesh, 5 steps): 99 s on 16 vCPUs (AMD EPYC)"}, {"method": "PBE0", "program": "our DFT code", "values": {"volume": 16.95, "a": 7.41}, "minus_measured": {"volume": -0.04, "a": -0.006}, "volume_above_measured_percent": -0.2, "magnetic_order": "none", "vCPU_hours": 1.3, "longest_run": "Our DFT code, PBE0 single point (6 atoms, 5×5×5 k-mesh, spin-polarised): 2.2 min on 16 vCPUs (AMD EPYC)"}, {"method": "r²SCAN0", "program": "our DFT code", "values": {"volume": 16.71, "a": 7.374}, "minus_measured": {"volume": -0.28, "a": -0.042}, "volume_above_measured_percent": -1.7, "magnetic_order": "none", "vCPU_hours": 0.88, "longest_run": "Our DFT code, r²SCAN0 relaxation (6 atoms, 5×5×5 k-mesh, 5 steps): 58 s on 16 vCPUs (AMD EPYC)"}, {"method": "r²SCANh", "program": "our DFT code", "values": {"volume": 16.87, "a": 7.398}, "minus_measured": {"volume": -0.12, "a": -0.018}, "volume_above_measured_percent": -0.7, "magnetic_order": "none", "vCPU_hours": 0.71, "longest_run": "Our DFT code, r²SCANh relaxation (6 atoms, 5×5×5 k-mesh, 4 steps): 41 s on 16 vCPUs (AMD EPYC)"}]}, "without_a_value": [{"methods": ["revTPSS in VASP"], "why": "Our set-up doesn't run it."}, {"methods": ["r²SCAN-L in VASP"], "why": "Our set-up doesn't run it."}]}